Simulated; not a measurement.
{"formula": "WO2", "space_group": "P2_1/c", "property": "formation and cohesive energy", "units": {"formation energy": "eV per atom", "cohesive energy": "eV per atom"}, "notes": ["A measured enthalpy of formation is usually for about 298 K, and from the elements in their standard states. It includes zero-point motion and the heat that the compound and its elements take up from 0 K, which a calculated formation energy leaves out.", "The ground states with a U are in r²SCAN+U (U = 3 eV on W) and PBE+U (U = 6.2 eV on W).", "Each ground state has the lowest of a few collinear magnetic orders, which needn't be the real crystal's.", "A method without structure_from relaxed the crystal itself. Its time sums all of its runs on this crystal, with any search of magnetic orders. A method with structure_from starts from that ground state, whose runs its time leaves out, and so does one with relaxed_again_from, which then relaxes the crystal by its own method. Runs on elements and free atoms, which many crystals share, are mostly left out too. Machines differ, so like runs' times can differ severalfold. K-points are counted before symmetry."], "measured": [{"quantity": "enthalpy of formation", "value": -2.037, "conditions": "at room temperature, taken here to be of the form with space group P2_1/c", "source": "quoted by Friedrich et al., arXiv:1811.08952, 2018"}, {"quantity": "cohesive energy", "value": 6.7, "conditions": "as an enthalpy, which we made from the first enthalpy of formation above and the elements' measured enthalpies of atomisation at 298 K", "source": "for the elements, McBride et al., NASA Glenn Coefficients for Calculating Thermodynamic Properties of Individual Species, 2002; Cox et al., CODATA Key Values for Thermodynamics, 1989", "remark": "Vibrations, and the free atoms' spin–orbit coupling, usually put such a value below the cohesive energy that is calculated without them, most of all with light or with heavy elements."}], "calculated": {"learned potentials": [{"method": "PET-OMATPES (a learned potential that was trained on r²SCAN), at its own relaxed structure and not DFT's", "program": "UPET 0.3.1; MACE 0.3.16; ASE 3.30", "values": {"formation energy": -2.004}, "minus_measured": {"formation energy": 0.033}, "vCPU_hours": 2.0, "longest_run": "The learned potentials MACE-MPA-0, PET-MAD, PET-OMat and PET-OMATPES, relaxation in each (196 atoms): 4.3 min on 16 vCPUs (AMD EPYC)"}], "the local density approximation": [{"method": "LDA", "program": "our DFT code", "notes": ["Its PAW files were made for PBE, and in tests two programs' LDA formation energies typically differed by 0.01 eV per atom, and by 0.02 in oxides."], "values": {"formation energy": -2.312}, "minus_measured": {"formation energy": -0.275}, "magnetic_order": "none", "vCPU_hours": 0.17, "longest_run": "Our DFT code, LDA single point (12 atoms, 672 k-points): 12 s on 4 vCPUs (AMD EPYC)"}], "GGAs": [{"method": "BLYP", "program": "our DFT code", "values": {"formation energy": -2.072}, "minus_measured": {"formation energy": -0.035}, "magnetic_order": "none", "vCPU_hours": 0.28, "longest_run": "Our DFT code, BLYP single point (12 atoms, 600 k-points): 28 s on 4 vCPUs (Intel Xeon)"}, {"method": "PBE", "program": "VASP 6.6.1", "values": {"formation energy": -1.904}, "minus_measured": {"formation energy": 0.133}, "magnetic_order": "none"}, {"method": "PBE", "program": "our DFT code", "values": {"formation energy": -1.906}, "minus_measured": {"formation energy": 0.131}, "magnetic_order": "none", "vCPU_hours": 0.28, "longest_run": "Our DFT code, PBE relaxation (12 atoms, 288 k-points, 7 steps): 15 s on 16 vCPUs (Intel Xeon)"}, {"method": "PBEsol", "program": "our DFT code", "values": {"formation energy": -2.008}, "minus_measured": {"formation energy": 0.029}, "magnetic_order": "none", "vCPU_hours": 0.22, "longest_run": "Our DFT code, PBEsol relaxation (12 atoms, 288 k-points, 7 steps): 12 s on 16 vCPUs (Intel Xeon)"}, {"method": "PBEsol", "program": "VASP 6.6.1", "values": {"formation energy": -2.01}, "minus_measured": {"formation energy": 0.027}, "magnetic_order": "none"}, {"method": "revPBE", "program": "our DFT code", "values": {"formation energy": -1.734}, "minus_measured": {"formation energy": 0.303}, "magnetic_order": "none", "vCPU_hours": 0.28, "longest_run": "Our DFT code, revPBE single point with band energies (12 atoms, 320 k-points, bands at 462 k-points): 17 s on 16 vCPUs (Intel Xeon)"}, {"method": "RPBE", "program": "our DFT code", "values": {"formation energy": -1.718}, "minus_measured": {"formation energy": 0.319}, "magnetic_order": "none", "vCPU_hours": 0.29, "longest_run": "Our DFT code, RPBE single point (12 atoms, 120 k-points, spin-polarised, light settings): 18 s on 4 vCPUs (Intel Xeon)"}], "GGAs with dispersion forces": [{"method": "BEEF-vdW", "program": "VASP 6.6.1", "values": {"formation energy": -1.87}, "minus_measured": {"formation energy": 0.167}, "magnetic_order": "none"}, {"method": "optB86b-vdW", "program": "VASP 6.6.1", "values": {"formation energy": -2.088}, "minus_measured": {"formation energy": -0.051}, "magnetic_order": "none"}, {"method": "optB88-vdW", "program": "VASP 6.6.1", "values": {"formation energy": -2.184}, "minus_measured": {"formation energy": -0.147}, "magnetic_order": "none"}, {"method": "PBE+D3", "program": "our DFT code", "values": {"formation energy": -1.919}, "minus_measured": {"formation energy": 0.118}, "magnetic_order": "none", "vCPU_hours": 0.29, "longest_run": "Our DFT code, PBE+D3 relaxation (12 atoms, 288 k-points, 8 steps): 14 s on 16 vCPUs (Intel Xeon)"}, {"method": "rev-vdW-DF2", "program": "VASP 6.6.1", "values": {"formation energy": -2.078}, "minus_measured": {"formation energy": -0.041}, "magnetic_order": "none"}, {"method": "revPBE+D3", "program": "our DFT code", "values": {"formation energy": -1.779}, "minus_measured": {"formation energy": 0.258}, "magnetic_order": "none", "vCPU_hours": 0.23, "longest_run": "Our DFT code, revPBE+D3 single point (24 atoms, 72 k-points, spin-polarised, light settings): 12 s on 4 vCPUs (AMD EPYC)"}, {"method": "rVV10", "program": "VASP 6.6.1", "values": {"formation energy": -2.103}, "minus_measured": {"formation energy": -0.066}, "magnetic_order": "none"}, {"method": "vdW-DF-cx", "program": "VASP 6.6.1", "values": {"formation energy": -2.026}, "minus_measured": {"formation energy": 0.011}, "magnetic_order": "none"}, {"method": "vdW-DF2", "program": "VASP 6.6.1", "values": {"formation energy": -2.242}, "minus_measured": {"formation energy": -0.205}, "magnetic_order": "none"}, {"method": "vdW-DF3-opt2", "program": "VASP 6.6.1", "values": {"formation energy": -2.119}, "minus_measured": {"formation energy": -0.082}, "magnetic_order": "none"}, {"method": "BEEF-vdW, with its ensemble's spread", "program": "VASP 6.6.1", "relaxed_again_from": "r²SCAN+U", "uncertainty_of_the_calculation": {"formation energy": 0.3}, "values": {"formation energy": -1.87}, "minus_measured": {"formation energy": 0.167}}], "meta-GGAs": [{"method": "LAK", "program": "VASP 6.6.1", "notes": ["The ground state's runs didn't search the filling of the open d or f shell, so a state of lower energy, perhaps with a gap, may have been missed."], "values": {"formation energy": -2.124}, "minus_measured": {"formation energy": -0.087}, "magnetic_order": "antiferromagnetic, undecided"}, {"method": "MS2", "program": "VASP 6.6.1", "values": {"formation energy": -1.896}, "minus_measured": {"formation energy": 0.141}, "magnetic_order": "none"}, {"method": "revTPSS", "program": "VASP 6.6.1", "notes": ["In our tests this functional took one or more elements, which it isn't run on, to energies that seem too low by over 0.1 eV per atom. A compound could do the same."], "values": {"formation energy": -1.861}, "minus_measured": {"formation energy": 0.176}, "magnetic_order": "none"}, {"method": "r²SCAN", "program": "our DFT code", "values": {"formation energy": -2.095, "cohesive energy": 6.64}, "minus_measured": {"formation energy": -0.058, "cohesive energy": -0.06}, "magnetic_order": "none", "vCPU_hours": 0.37, "longest_run": "Our DFT code, r²SCAN relaxation (12 atoms, 288 k-points, 7 steps): 15 s on 16 vCPUs (Intel Xeon)"}, {"method": "r²SCAN", "program": "VASP 6.6.1", "values": {"formation energy": -2.1, "cohesive energy": 6.63}, "minus_measured": {"formation energy": -0.063, "cohesive energy": -0.07}, "magnetic_order": "none"}, {"method": "r²SCAN", "program": "ABINIT 10.8.3", "notes": ["With this program's PAW files, the formation energies of some oxides, nitrides and fluorides lay 0.04 to 0.07 eV per atom from another program's in tests."], "values": {"formation energy": -2.073}, "minus_measured": {"formation energy": -0.036}, "magnetic_order": "none"}, {"method": "r²SCAN+D3", "program": "our DFT code", "values": {"formation energy": -2.102}, "minus_measured": {"formation energy": -0.065}, "magnetic_order": "none", "vCPU_hours": 0.32, "longest_run": "Our DFT code, r²SCAN+D3 single point (24 atoms, 72 k-points, spin-polarised, light settings): 19 s on 16 vCPUs (Intel Xeon)"}, {"method": "r²SCAN+D4", "program": "our DFT code", "values": {"formation energy": -2.123}, "minus_measured": {"formation energy": -0.086}, "magnetic_order": "none", "vCPU_hours": 0.36, "longest_run": "Our DFT code, r²SCAN+D4 single point (12 atoms, 120 k-points, spin-polarised, light settings): 21 s on 4 vCPUs (Intel Xeon)"}, {"method": "r²SCAN+rVV10", "program": "our DFT code", "values": {"formation energy": -2.137, "cohesive energy": 6.84}, "minus_measured": {"formation energy": -0.1, "cohesive energy": 0.14}, "magnetic_order": "none", "vCPU_hours": 0.46, "longest_run": "Our DFT code, r²SCAN+rVV10 relaxation (12 atoms, 288 k-points, 7 steps): 16 s on 16 vCPUs (Intel Xeon)"}, {"method": "SCAN", "program": "VASP 6.6.1", "values": {"formation energy": -2.035}, "minus_measured": {"formation energy": 0.002}, "magnetic_order": "none"}, {"method": "r²SCAN+rVV10, corrected for spin–orbit coupling", "program": "our DFT code", "structure_from": "r²SCAN+rVV10", "spin_orbit_shift_from": {"formation energy": "r²SCAN+rVV10+SOC in our DFT code", "cohesive energy": "r²SCAN+rVV10+SOC in our DFT code"}, "values": {"formation energy": -2.119, "cohesive energy": 6.7}, "minus_measured": {"formation energy": -0.082, "cohesive energy": 0.0}, "vCPU_hours": 0.071, "longest_run": "Our DFT code, r²SCAN+rVV10+SOC single point with density of states (12 atoms, 126 k-points, 1,008-point k-mesh for the density of states): 16 s on 16 vCPUs (AMD EPYC)"}, {"method": "r²SCAN, corrected for spin–orbit coupling", "program": "our DFT code", "structure_from": "r²SCAN", "spin_orbit_shift_from": {"formation energy": "r²SCAN+SOC in our DFT code", "cohesive energy": "r²SCAN+SOC in our DFT code"}, "values": {"formation energy": -2.076, "cohesive energy": 6.5}, "minus_measured": {"formation energy": -0.039, "cohesive energy": -0.2}, "vCPU_hours": 0.076, "longest_run": "Our DFT code, r²SCAN+SOC single point with density of states (12 atoms, 126 k-points, 1,008-point k-mesh for the density of states): 17 s on 16 vCPUs (AMD EPYC)"}], "functionals with a Hubbard U": [{"method": "PBE+U", "program": "our DFT code", "is_fitted_to_such_measurements": true, "notes": ["The reference energies of O₂, F₂, Cl₂ and each metal with a U, and most values of U, were fitted to measured formation enthalpies, which may have included this crystal's."], "values": {"formation energy": -2.237}, "minus_measured": {"formation energy": -0.2}, "magnetic_order": "ferromagnetic", "vCPU_hours": 1.9, "longest_run": "Our DFT code, PBE+U search for the lowest filling of the orbitals (12 atoms, 3×3×3 k-mesh, spin-polarised, light settings): 2.1 min on 4 vCPUs (Intel Xeon)", "notes_on_the_results": {"notes": ["Its relaxed structure has space group P4_2/mnm."]}}, {"method": "r²SCAN+U", "program": "our DFT code", "is_fitted_to_such_measurements": true, "notes": ["The formation energy isn't corrected for the coupling, since this method fits the reference for elemental W to measurements.", "The reference energies of O₂, F₂, Cl₂ and each metal with a U, and most values of U, were fitted to measured formation enthalpies, which may have included this crystal's."], "values": {"formation energy": -1.978}, "minus_measured": {"formation energy": 0.059}, "magnetic_order": "antiferromagnetic, undecided", "vCPU_hours": 3.1, "longest_run": "Our DFT code, r²SCAN+U search for the lowest filling of the orbitals (12 atoms, 3×3×3 k-mesh, spin-polarised, light settings): 62 s on 4 vCPUs (AMD EPYC)"}], "hybrid functionals": [{"method": "B3LYP", "program": "our DFT code", "values": {"formation energy": -2.087}, "minus_measured": {"formation energy": -0.05}, "magnetic_order": "none", "vCPU_hours": 8.6, "longest_run": "Our DFT code, B3LYP single point (24 atoms, 48 k-points, spin-polarised): 8.0 min on 16 vCPUs (Intel Xeon)"}, {"method": "HSE06", "program": "our DFT code", "values": {"formation energy": -1.884}, "minus_measured": {"formation energy": 0.153}, "magnetic_order": "none", "vCPU_hours": 14, "longest_run": "Our DFT code, HSE06 single point (24 atoms, 48 k-points, spin-polarised): 11 min on 16 vCPUs (Intel Xeon)"}, {"method": "HSE06+D3", "program": "our DFT code", "values": {"formation energy": -1.844}, "minus_measured": {"formation energy": 0.193}, "magnetic_order": "none", "vCPU_hours": 11, "longest_run": "Our DFT code, HSE06+D3 single point (24 atoms, 48 k-points, spin-polarised): 7.6 min on 16 vCPUs (Intel Xeon)"}, {"method": "HSEsol", "program": "our DFT code", "values": {"formation energy": -1.981}, "minus_measured": {"formation energy": 0.056}, "magnetic_order": "none", "vCPU_hours": 8.6, "longest_run": "Our DFT code, HSEsol single point (24 atoms, 48 k-points, spin-polarised): 4.7 min on 16 vCPUs (AMD EPYC)"}, {"method": "PBE0", "program": "our DFT code", "values": {"formation energy": -1.888}, "minus_measured": {"formation energy": 0.149}, "magnetic_order": "none", "vCPU_hours": 9.5, "longest_run": "Our DFT code, PBE0 single point (24 atoms, 48 k-points, spin-polarised): 6.2 min on 16 vCPUs (AMD EPYC)"}, {"method": "r²SCAN0", "program": "our DFT code", "values": {"formation energy": -2.015}, "minus_measured": {"formation energy": 0.022}, "magnetic_order": "antiferromagnetic", "vCPU_hours": 16, "longest_run": "Our DFT code, r²SCAN0 relaxation (24 atoms, 48 k-points, spin-polarised, 7 steps): 28 min on 16 vCPUs (Intel Xeon)"}, {"method": "r²SCANh", "program": "our DFT code", "values": {"formation energy": -2.055}, "minus_measured": {"formation energy": -0.018}, "magnetic_order": "none", "vCPU_hours": 14, "longest_run": "Our DFT code, r²SCANh single point (24 atoms, 48 k-points, spin-polarised): 13 min on 16 vCPUs (Intel Xeon)"}, {"method": "HSE06, corrected for spin–orbit coupling", "program": "our DFT code", "structure_from": "HSE06", "spin_orbit_shift_from": {"formation energy": "r²SCAN+SOC in our DFT code"}, "values": {"formation energy": -1.866}, "minus_measured": {"formation energy": 0.171}, "vCPU_hours": 11, "longest_run": "Our DFT code, HSE06+SOC single point with band energies (12 atoms, 126 k-points, bands at 3 k-points): 39 min on 16 vCPUs (Intel Xeon)"}], "the RPA": [{"method": "RPA", "program": "VASP 6.6.1", "structure_from": "r²SCAN", "uncertainty_of_the_calculation": {"formation energy": 0.03, "cohesive energy": 0.06}, "notes": ["The RPA's orbitals, r²SCAN's and not PBEsol's, were chosen here partly because they matched measured energies and volumes slightly better, in tests that may have included this crystal."], "values": {"formation energy": -1.99, "cohesive energy": 6.44}, "minus_measured": {"formation energy": 0.05, "cohesive energy": -0.26}}]}, "without_a_value": [{"methods": ["AM05 in VASP"], "why": "It ran, and gave no value of this that we count. Its report says: Elemental O couldn't be calculated in AM05, so there is no formation energy."}, {"methods": ["r²SCAN-L in VASP"], "why": "Our set-up doesn't run it."}, {"methods": ["OFR2 in VASP"], "why": "Our set-up doesn't run it."}, {"methods": ["AFQMC on cohesion"], "why": "Our set-up doesn't run it: As it's set up here, AFQMC walks closed shells at one k-point, so it takes only an insulator without moments, and this crystal isn't one."}, {"methods": ["diffusion Monte Carlo on cohesion"], "why": "Our set-up doesn't run it: As it's set up here, diffusion Monte Carlo takes only an insulator without moments, and this crystal isn't one."}], "notes_on_the_results": {"notes": ["The starting structure is a guess that was made from an entry of the Crystallography Open Database, and that a learned potential may have relaxed, with 12 atoms in the primitive cell."]}}